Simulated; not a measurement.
{"formula": "CsSbSe2", "space_group": "P2_1/c", "property": "cell", "units": {"volume": "Å³ per atom", "a": "Å", "b": "Å", "c": "Å", "β": "degrees"}, "notes": ["The measured volume is a single paper's, mostly at room temperature, and other papers' can differ from it by 1 or 2%.", "A calculated cell leaves out zero-point and thermal expansion, unless its method names them.", "The starting structure is a measured one from the Crystallography Open Database, with 32 atoms in the primitive cell.", "The measured cell has been carried to the calculated one's setting, which needn't be its paper's.", "A method without structure_from relaxed the crystal itself. Its time sums all of its runs on this crystal, with any search of magnetic orders. A method with structure_from starts from that ground state, whose runs its time leaves out, and so does one with relaxed_again_from, which then relaxes the crystal by its own method. Runs on elements and free atoms, which many crystals share, are mostly left out too. Machines differ, so like runs' times can differ severalfold. K-points are counted before symmetry."], "measured": [{"quantity": "volume", "value": 35.65, "conditions": "at an unlisted temperature", "source": "Doklady Akademii Nauk SSSR 252, 872, 1980; COD 1540205"}, {"quantity": "a", "value": 15.47, "conditions": "at an unlisted temperature", "source": "Doklady Akademii Nauk SSSR 252, 872, 1980; COD 1540205"}, {"quantity": "b", "value": 10.161, "conditions": "at an unlisted temperature", "source": "Doklady Akademii Nauk SSSR 252, 872, 1980; COD 1540205"}, {"quantity": "c", "value": 7.422, "conditions": "at an unlisted temperature", "source": "Doklady Akademii Nauk SSSR 252, 872, 1980; COD 1540205"}, {"quantity": "β", "value": 102.07, "conditions": "at an unlisted temperature", "source": "Doklady Akademii Nauk SSSR 252, 872, 1980; COD 1540205"}], "calculated": {"the local density approximation": [{"method": "LDA", "program": "our DFT code", "values": {"volume": 32.68}, "minus_measured": {"volume": -2.97}, "volume_above_measured_percent": -8.3, "vCPU_hours": 0.63, "longest_run": "Our DFT code, LDA relaxation (32 atoms, 12 k-points, 10 steps): 29 s on 16 vCPUs (AMD EPYC)"}], "GGAs": [{"method": "AM05", "program": "VASP 6.6.1", "values": {"volume": 36.57}, "minus_measured": {"volume": 0.92}, "volume_above_measured_percent": 2.6}, {"method": "BLYP", "program": "our DFT code", "values": {"volume": 44.31}, "minus_measured": {"volume": 8.66}, "volume_above_measured_percent": 24.3, "vCPU_hours": 1.0, "longest_run": "Our DFT code, BLYP relaxation (32 atoms, 12 k-points, 11 steps): 58 s on 16 vCPUs (Intel Xeon)"}, {"method": "PBE", "program": "VASP 6.6.1", "values": {"volume": 38.24}, "minus_measured": {"volume": 2.59}, "volume_above_measured_percent": 7.3}, {"method": "PBE", "program": "our DFT code", "values": {"volume": 38.25}, "minus_measured": {"volume": 2.6}, "volume_above_measured_percent": 7.3, "vCPU_hours": 0.79, "longest_run": "Our DFT code, PBE relaxation (32 atoms, 12 k-points, 11 steps): 32 s on 16 vCPUs (AMD EPYC)"}, {"method": "PBEsol", "program": "our DFT code", "values": {"volume": 34.64}, "minus_measured": {"volume": -1.01}, "volume_above_measured_percent": -2.8, "vCPU_hours": 0.85, "longest_run": "Our DFT code, PBEsol relaxation (32 atoms, 12 k-points, 10 steps): 49 s on 16 vCPUs (Intel Xeon)"}, {"method": "PBEsol", "program": "VASP 6.6.1", "values": {"volume": 34.68}, "minus_measured": {"volume": -0.97}, "volume_above_measured_percent": -2.7}, {"method": "revPBE", "program": "our DFT code", "values": {"volume": 41.97}, "minus_measured": {"volume": 6.32}, "volume_above_measured_percent": 17.7, "vCPU_hours": 1.3, "longest_run": "Our DFT code, revPBE relaxation (32 atoms, 12 k-points, 12 steps): 1.9 min on 16 vCPUs (Intel Xeon)"}, {"method": "RPBE", "program": "our DFT code", "values": {"volume": 43.81}, "minus_measured": {"volume": 8.16}, "volume_above_measured_percent": 22.9, "vCPU_hours": 1.0, "longest_run": "Our DFT code, RPBE relaxation (32 atoms, 12 k-points, 12 steps): 54 s on 16 vCPUs (AMD EPYC)"}], "GGAs with dispersion forces": [{"method": "BEEF-vdW", "program": "VASP 6.6.1", "values": {"volume": 39.69}, "minus_measured": {"volume": 4.04}, "volume_above_measured_percent": 11.3}, {"method": "optB86b-vdW", "program": "VASP 6.6.1", "values": {"volume": 35.13}, "minus_measured": {"volume": -0.52}, "volume_above_measured_percent": -1.5}, {"method": "optB88-vdW", "program": "VASP 6.6.1", "values": {"volume": 35.92}, "minus_measured": {"volume": 0.27}, "volume_above_measured_percent": 0.8}, {"method": "PBE+D3", "program": "our DFT code", "values": {"volume": 35.15}, "minus_measured": {"volume": -0.5}, "volume_above_measured_percent": -1.4, "vCPU_hours": 0.89, "longest_run": "Our DFT code, PBE+D3 single point (32 atoms, 12 k-points, spin-polarised): 36 s on 16 vCPUs (Intel Xeon)"}, {"method": "rev-vdW-DF2", "program": "VASP 6.6.1", "values": {"volume": 35.4}, "minus_measured": {"volume": -0.25}, "volume_above_measured_percent": -0.7}, {"method": "revPBE+D3", "program": "our DFT code", "values": {"volume": 35.17}, "minus_measured": {"volume": -0.48}, "volume_above_measured_percent": -1.3, "vCPU_hours": 0.93, "longest_run": "Our DFT code, revPBE+D3 relaxation (32 atoms, 36 k-points, 5 steps): 53 s on 16 vCPUs (Intel Xeon)"}, {"method": "rVV10", "program": "VASP 6.6.1", "values": {"volume": 36.29}, "minus_measured": {"volume": 0.64}, "volume_above_measured_percent": 1.8}, {"method": "vdW-DF-cx", "program": "VASP 6.6.1", "values": {"volume": 34.56}, "minus_measured": {"volume": -1.09}, "volume_above_measured_percent": -3.1}, {"method": "vdW-DF2", "program": "VASP 6.6.1", "values": {"volume": 40.53}, "minus_measured": {"volume": 4.88}, "volume_above_measured_percent": 13.7}, {"method": "vdW-DF3-opt2", "program": "VASP 6.6.1", "values": {"volume": 34.93}, "minus_measured": {"volume": -0.72}, "volume_above_measured_percent": -2.0}], "meta-GGAs": [{"method": "LAK", "program": "VASP 6.6.1", "values": {"volume": 39.21, "a": 16.503, "b": 10.332, "c": 7.444, "β": 98.66}, "minus_measured": {"volume": 3.56, "a": 1.033, "b": 0.171, "c": 0.022, "β": -3.41}, "volume_above_measured_percent": 10.0}, {"method": "MS2", "program": "VASP 6.6.1", "values": {"volume": 36.5}, "minus_measured": {"volume": 0.85}, "volume_above_measured_percent": 2.4}, {"method": "r²SCAN", "program": "our DFT code", "values": {"volume": 36.89}, "minus_measured": {"volume": 1.24}, "volume_above_measured_percent": 3.5, "vCPU_hours": 1.0, "longest_run": "Our DFT code, r²SCAN relaxation (32 atoms, 12 k-points, 11 steps): 66 s on 16 vCPUs (AMD EPYC)"}, {"method": "r²SCAN", "program": "VASP 6.6.1", "values": {"volume": 36.91}, "minus_measured": {"volume": 1.26}, "volume_above_measured_percent": 3.5}, {"method": "r²SCAN", "program": "ABINIT 10.8.3", "values": {"volume": 37.0}, "minus_measured": {"volume": 1.35}, "volume_above_measured_percent": 3.8}, {"method": "r²SCAN+D3", "program": "our DFT code", "values": {"volume": 35.48}, "minus_measured": {"volume": -0.17}, "volume_above_measured_percent": -0.5, "vCPU_hours": 1.2, "longest_run": "Our DFT code, r²SCAN+D3 single point with band energies (16 atoms, 16 k-points, bands at 71 k-points): 69 s on 16 vCPUs (Intel Xeon)"}, {"method": "r²SCAN+D4", "program": "our DFT code", "values": {"volume": 35.95}, "minus_measured": {"volume": 0.3}, "volume_above_measured_percent": 0.8, "vCPU_hours": 0.95, "longest_run": "Our DFT code, r²SCAN+D4 relaxation (32 atoms, 12 k-points, 10 steps): 45 s on 16 vCPUs (Intel Xeon)"}, {"method": "r²SCAN+rVV10", "program": "our DFT code", "values": {"volume": 35.17}, "minus_measured": {"volume": -0.48}, "volume_above_measured_percent": -1.4, "vCPU_hours": 1.0, "longest_run": "Our DFT code, r²SCAN+rVV10 relaxation (32 atoms, 12 k-points, 10 steps): 50 s on 16 vCPUs (Intel Xeon)"}, {"method": "r²SCAN-L", "program": "VASP 6.6.1", "values": {"volume": 36.74}, "minus_measured": {"volume": 1.09}, "volume_above_measured_percent": 3.0}, {"method": "SCAN", "program": "VASP 6.6.1", "values": {"volume": 36.47}, "minus_measured": {"volume": 0.82}, "volume_above_measured_percent": 2.3}], "hybrid functionals": [{"method": "B3LYP", "program": "our DFT code", "values": {"volume": 43.08}, "minus_measured": {"volume": 7.43}, "volume_above_measured_percent": 20.8, "vCPU_hours": 4.4, "longest_run": "Our DFT code, B3LYP relaxation (32 atoms, 4 k-points, 12 steps): 4.8 min on 32 vCPUs (AMD EPYC)"}, {"method": "HSE06", "program": "our DFT code", "values": {"volume": 37.55}, "minus_measured": {"volume": 1.9}, "volume_above_measured_percent": 5.3, "vCPU_hours": 2.6, "longest_run": "Our DFT code, HSE06 relaxation (32 atoms, 4 k-points, 9 steps): 2.4 min on 32 vCPUs (Intel Xeon)"}, {"method": "HSE06", "program": "VASP 6.6.1", "values": {"volume": 37.58}, "minus_measured": {"volume": 1.93}, "volume_above_measured_percent": 5.4}, {"method": "HSE06+D3", "program": "our DFT code", "values": {"volume": 33.41}, "minus_measured": {"volume": -2.24}, "volume_above_measured_percent": -6.3, "vCPU_hours": 2.2, "longest_run": "Our DFT code, HSE06+D3 relaxation (32 atoms, 4 k-points, 9 steps): 81 s on 32 vCPUs (AMD EPYC)"}, {"method": "HSEsol", "program": "our DFT code", "values": {"volume": 34.96}, "minus_measured": {"volume": -0.69}, "volume_above_measured_percent": -1.9, "vCPU_hours": 10, "longest_run": "Our DFT code, HSEsol relaxation (32 atoms, 4 k-points, 9 steps): 15 min on 32 vCPUs (AMD EPYC)"}, {"method": "PBE0", "program": "our DFT code", "values": {"volume": 37.51}, "minus_measured": {"volume": 1.86}, "volume_above_measured_percent": 5.2, "vCPU_hours": 3.0, "longest_run": "Our DFT code, PBE0 relaxation (32 atoms, 4 k-points, 9 steps): 2.8 min on 32 vCPUs (Intel Xeon)"}, {"method": "r²SCAN0", "program": "our DFT code", "values": {"volume": 36.93}, "minus_measured": {"volume": 1.28}, "volume_above_measured_percent": 3.6, "vCPU_hours": 3.4, "longest_run": "Our DFT code, r²SCAN0 relaxation (32 atoms, 4 k-points, 10 steps): 3.6 min on 32 vCPUs (Intel Xeon)"}, {"method": "r²SCANh", "program": "our DFT code", "values": {"volume": 36.91}, "minus_measured": {"volume": 1.26}, "volume_above_measured_percent": 3.5, "vCPU_hours": 2.5, "longest_run": "Our DFT code, r²SCANh relaxation (32 atoms, 4 k-points, 8 steps): 1.9 min on 32 vCPUs (AMD EPYC)"}]}, "without_a_value": [{"methods": ["OFR2 in VASP"], "why": "Our set-up doesn't run it."}], "notes_on_the_results": {"notes_on_several_methods": [{"methods": ["LDA", "AM05", "BLYP", "PBE", "PBEsol", "revPBE", "RPBE", "BEEF-vdW", "optB86b-vdW", "optB88-vdW", "PBE+D3", "rev-vdW-DF2", "revPBE+D3", "rVV10", "vdW-DF-cx", "vdW-DF2", "vdW-DF3-opt2", "MS2", "revTPSS", "r²SCAN", "r²SCAN+D3", "r²SCAN+D4", "r²SCAN+rVV10", "r²SCAN-L", "SCAN", "B3LYP", "HSE06", "HSE06+D3", "HSEsol", "PBE0", "r²SCAN0", "r²SCANh"], "note": "Its relaxed structure has 16 atoms in the primitive cell, where the starting one has 32."}]}}